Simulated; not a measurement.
{"formula": "TiS3", "space_group": "P2_1/m", "property": "cell", "units": {"volume": "Å³ per atom", "a": "Å", "b": "Å", "c": "Å", "β": "degrees"}, "notes": ["The measured volume is a single paper's, mostly at room temperature, and other papers' can differ from it by 1 or 2%.", "A calculated cell leaves out zero-point and thermal expansion, unless its method names them.", "The starting structure is a measured one from the Crystallography Open Database, with 8 atoms in the primitive cell.", "The measured cell has been carried to the calculated one's setting, which needn't be its paper's.", "A method without structure_from relaxed the crystal itself. Its time sums all of its runs on this crystal, with any search of magnetic orders. A method with structure_from starts from that ground state, whose runs its time leaves out, and so does one with relaxed_again_from, which then relaxes the crystal by its own method. Runs on elements and free atoms, which many crystals share, are mostly left out too. Machines differ, so like runs' times can differ severalfold. K-points are counted before symmetry."], "caution": "Some of these results are doubtful; see the notes after them.", "measured": [{"quantity": "volume", "value": 18.12, "conditions": "at 293 K", "source": "Lipatov et al., Nanoscale, 2015; COD 1520546"}, {"quantity": "a", "value": 4.948, "conditions": "at 293 K", "source": "Lipatov et al., Nanoscale, 2015; COD 1520546"}, {"quantity": "b", "value": 3.379, "conditions": "at 293 K", "source": "Lipatov et al., Nanoscale, 2015; COD 1520546"}, {"quantity": "c", "value": 8.748, "conditions": "at 293 K", "source": "Lipatov et al., Nanoscale, 2015; COD 1520546"}, {"quantity": "β", "value": 97.62, "conditions": "at 293 K", "source": "Lipatov et al., Nanoscale, 2015; COD 1520546"}], "calculated": {"the local density approximation": [{"method": "LDA", "program": "our DFT code", "values": {"volume": 17.19, "a": 4.838, "b": 3.333, "c": 8.598, "β": 97.23}, "minus_measured": {"volume": -0.93, "a": -0.11, "b": -0.046, "c": -0.15, "β": -0.39}, "volume_above_measured_percent": -5.1, "vCPU_hours": 0.26, "longest_run": "Our DFT code, LDA single point with band energies (8 atoms, 336 k-points, bands at 1,549 k-points): 17 s on 16 vCPUs (Intel Xeon)"}], "GGAs": [{"method": "AM05", "program": "VASP 6.6.1", "caution": "Some of these results are doubtful; see the notes after them.", "values": {"volume": 26.06, "a": 4.932, "b": 3.37, "c": 12.576, "β": 93.93}, "minus_measured": {"volume": 7.94, "a": -0.016, "b": -0.009, "c": 3.828, "β": -3.69}, "volume_above_measured_percent": 43.8}, {"method": "BLYP", "program": "our DFT code", "caution": "Some of these results are doubtful; see the notes after them.", "values": {"volume": 32.2}, "minus_measured": {"volume": 14.08}, "volume_above_measured_percent": 77.7, "vCPU_hours": 0.13, "longest_run": "Our DFT code, BLYP relaxation (8 atoms, 126 k-points, 27 steps): 43 s on 4 vCPUs (AMD EPYC)"}, {"method": "PBE", "program": "VASP 6.6.1", "values": {"volume": 20.78, "a": 5.033, "b": 3.418, "c": 9.718, "β": 96.06}, "minus_measured": {"volume": 2.66, "a": 0.085, "b": 0.039, "c": 0.97, "β": -1.56}, "volume_above_measured_percent": 14.7}, {"method": "PBE", "program": "our DFT code", "values": {"volume": 20.81, "a": 5.032, "b": 3.418, "c": 9.711, "β": 94.58}, "minus_measured": {"volume": 2.69, "a": 0.084, "b": 0.039, "c": 0.963, "β": -3.04}, "volume_above_measured_percent": 14.8, "vCPU_hours": 0.081, "longest_run": "Our DFT code, PBE relaxation (8 atoms, 126 k-points, 9 steps): 12 s on 4 vCPUs (AMD EPYC)"}, {"method": "PBEsol", "program": "our DFT code", "values": {"volume": 18.12, "a": 4.902, "b": 3.365, "c": 8.86, "β": 97.15}, "minus_measured": {"volume": 0.0, "a": -0.046, "b": -0.014, "c": 0.112, "β": -0.47}, "volume_above_measured_percent": 0.0, "vCPU_hours": 0.079, "longest_run": "Our DFT code, PBEsol relaxation (8 atoms, 126 k-points, 9 steps): 10 s on 4 vCPUs (AMD EPYC)"}, {"method": "PBEsol", "program": "VASP 6.6.1", "values": {"volume": 18.15, "a": 4.905, "b": 3.366, "c": 8.86, "β": 97.12}, "minus_measured": {"volume": 0.03, "a": -0.043, "b": -0.013, "c": 0.112, "β": -0.5}, "volume_above_measured_percent": 0.1}, {"method": "revPBE", "program": "our DFT code", "caution": "Some of these results are doubtful; see the notes after them.", "values": {"volume": 24.97, "a": 5.113, "b": 3.444, "c": 11.344, "β": 90.36}, "minus_measured": {"volume": 6.85, "a": 0.165, "b": 0.065, "c": 2.596, "β": -7.26}, "volume_above_measured_percent": 37.8, "vCPU_hours": 0.1, "longest_run": "Our DFT code, revPBE relaxation (8 atoms, 126 k-points, 17 steps): 25 s on 4 vCPUs (AMD EPYC)", "notes_on_the_results": {"notes": ["Its relaxed structure has space group Pmmn, to within 0.1 Å."]}}, {"method": "RPBE", "program": "our DFT code", "caution": "Some of these results are doubtful; see the notes after them.", "values": {"volume": 23.57}, "minus_measured": {"volume": 5.45}, "volume_above_measured_percent": 30.0, "vCPU_hours": 0.1, "longest_run": "Our DFT code, RPBE relaxation (8 atoms, 126 k-points, 16 steps): 21 s on 4 vCPUs (AMD EPYC)", "notes_on_the_results": {"notes": ["Its relaxed structure has space group Pmmn."]}}], "GGAs with dispersion forces": [{"method": "BEEF-vdW", "program": "VASP 6.6.1", "values": {"volume": 20.06, "a": 5.086, "b": 3.427, "c": 9.273, "β": 96.78}, "minus_measured": {"volume": 1.94, "a": 0.138, "b": 0.048, "c": 0.525, "β": -0.84}, "volume_above_measured_percent": 10.7}, {"method": "optB86b-vdW", "program": "VASP 6.6.1", "values": {"volume": 18.39, "a": 4.972, "b": 3.392, "c": 8.793, "β": 97.22}, "minus_measured": {"volume": 0.27, "a": 0.024, "b": 0.013, "c": 0.045, "β": -0.4}, "volume_above_measured_percent": 1.5}, {"method": "optB88-vdW", "program": "VASP 6.6.1", "values": {"volume": 18.84, "a": 5.018, "b": 3.415, "c": 8.86, "β": 97.05}, "minus_measured": {"volume": 0.72, "a": 0.07, "b": 0.036, "c": 0.112, "β": -0.57}, "volume_above_measured_percent": 3.9}, {"method": "PBE+D3", "program": "our DFT code", "values": {"volume": 17.81, "a": 4.904, "b": 3.372, "c": 8.683, "β": 97.2}, "minus_measured": {"volume": -0.31, "a": -0.044, "b": -0.007, "c": -0.065, "β": -0.42}, "volume_above_measured_percent": -1.7, "vCPU_hours": 0.13, "longest_run": "Our DFT code, PBE+D3 relaxation (8 atoms, 288 k-points, 5 steps): 16 s on 16 vCPUs (Intel Xeon)"}, {"method": "rev-vdW-DF2", "program": "VASP 6.6.1", "values": {"volume": 18.4, "a": 4.973, "b": 3.394, "c": 8.79, "β": 97.21}, "minus_measured": {"volume": 0.28, "a": 0.025, "b": 0.015, "c": 0.042, "β": -0.41}, "volume_above_measured_percent": 1.5}, {"method": "revPBE+D3", "program": "our DFT code", "values": {"volume": 17.08, "a": 4.845, "b": 3.349, "c": 8.493, "β": 97.47}, "minus_measured": {"volume": -1.04, "a": -0.103, "b": -0.03, "c": -0.255, "β": -0.15}, "volume_above_measured_percent": -5.8, "vCPU_hours": 0.081, "longest_run": "Our DFT code, revPBE+D3 relaxation (8 atoms, 126 k-points, 9 steps): 9 s on 4 vCPUs (AMD EPYC)"}, {"method": "rVV10", "program": "VASP 6.6.1", "values": {"volume": 19.08, "a": 5.046, "b": 3.44, "c": 8.857, "β": 96.86}, "minus_measured": {"volume": 0.96, "a": 0.098, "b": 0.061, "c": 0.109, "β": -0.76}, "volume_above_measured_percent": 5.3}, {"method": "vdW-DF-cx", "program": "VASP 6.6.1", "values": {"volume": 18.03, "a": 4.937, "b": 3.374, "c": 8.731, "β": 97.35}, "minus_measured": {"volume": -0.09, "a": -0.011, "b": -0.005, "c": -0.017, "β": -0.27}, "volume_above_measured_percent": -0.5}, {"method": "vdW-DF2", "program": "VASP 6.6.1", "values": {"volume": 20.77, "a": 5.213, "b": 3.507, "c": 9.15, "β": 96.6}, "minus_measured": {"volume": 2.65, "a": 0.265, "b": 0.128, "c": 0.402, "β": -1.02}, "volume_above_measured_percent": 14.6}, {"method": "vdW-DF3-opt2", "program": "VASP 6.6.1", "values": {"volume": 18.22, "a": 4.958, "b": 3.388, "c": 8.747, "β": 97.25}, "minus_measured": {"volume": 0.1, "a": 0.01, "b": 0.009, "c": -0.001, "β": -0.37}, "volume_above_measured_percent": 0.5}], "meta-GGAs": [{"method": "LAK", "program": "VASP 6.6.1", "values": {"volume": 19.79, "a": 5.119, "b": 3.451, "c": 9.039, "β": 97.4}, "minus_measured": {"volume": 1.67, "a": 0.171, "b": 0.072, "c": 0.291, "β": -0.22}, "volume_above_measured_percent": 9.2}, {"method": "MS2", "program": "VASP 6.6.1", "values": {"volume": 19.41, "a": 5.02, "b": 3.406, "c": 9.154, "β": 97.29}, "minus_measured": {"volume": 1.29, "a": 0.072, "b": 0.027, "c": 0.406, "β": -0.33}, "volume_above_measured_percent": 7.1}, {"method": "OFR2", "program": "VASP 6.6.1", "values": {"volume": 18.58, "a": 4.976, "b": 3.387, "c": 8.893, "β": 97.52}, "minus_measured": {"volume": 0.46, "a": 0.028, "b": 0.008, "c": 0.145, "β": -0.1}, "volume_above_measured_percent": 2.5}, {"method": "revTPSS", "program": "VASP 6.6.1", "caution": "Some of these results are doubtful; see the notes after them.", "values": {"volume": 22.04, "a": 5.01, "b": 3.395, "c": 10.396, "β": 94.33}, "minus_measured": {"volume": 3.92, "a": 0.062, "b": 0.016, "c": 1.648, "β": -3.29}, "volume_above_measured_percent": 21.6}, {"method": "r²SCAN", "program": "our DFT code", "values": {"volume": 19.28, "a": 5.037, "b": 3.415, "c": 9.045, "β": 97.43}, "minus_measured": {"volume": 1.16, "a": 0.089, "b": 0.036, "c": 0.297, "β": -0.19}, "volume_above_measured_percent": 6.4, "vCPU_hours": 0.27, "longest_run": "Our DFT code, r²SCAN single point (8 atoms, 80 k-points, spin-polarised, light settings): 47 s on 4 vCPUs (Intel Xeon)"}, {"method": "r²SCAN", "program": "VASP 6.6.1", "values": {"volume": 19.27, "a": 5.035, "b": 3.414, "c": 9.043, "β": 97.44}, "minus_measured": {"volume": 1.15, "a": 0.087, "b": 0.035, "c": 0.295, "β": -0.18}, "volume_above_measured_percent": 6.3}, {"method": "r²SCAN", "program": "ABINIT 10.8.3", "values": {"volume": 19.35, "a": 5.04, "b": 3.419, "c": 9.06, "β": 97.61}, "minus_measured": {"volume": 1.23, "a": 0.092, "b": 0.04, "c": 0.312, "β": -0.01}, "volume_above_measured_percent": 6.8}, {"method": "r²SCAN+D3", "program": "our DFT code", "values": {"volume": 18.41, "a": 4.979, "b": 3.396, "c": 8.781, "β": 97.34}, "minus_measured": {"volume": 0.29, "a": 0.031, "b": 0.017, "c": 0.033, "β": -0.28}, "volume_above_measured_percent": 1.6, "vCPU_hours": 0.16, "longest_run": "Our DFT code, r²SCAN+D3 single point with band energies (8 atoms, 150 k-points, bands at 244 k-points): 13 s on 16 vCPUs (Intel Xeon)"}, {"method": "r²SCAN+D4", "program": "our DFT code", "values": {"volume": 18.7, "a": 5.001, "b": 3.404, "c": 8.863, "β": 97.36}, "minus_measured": {"volume": 0.58, "a": 0.053, "b": 0.025, "c": 0.115, "β": -0.26}, "volume_above_measured_percent": 3.2, "vCPU_hours": 0.22, "longest_run": "Our DFT code, r²SCAN+D4 relaxation (8 atoms, 288 k-points, 3 steps): 18 s on 16 vCPUs (Intel Xeon)"}, {"method": "r²SCAN+rVV10", "program": "our DFT code", "values": {"volume": 18.58, "a": 4.996, "b": 3.402, "c": 8.818, "β": 97.44}, "minus_measured": {"volume": 0.46, "a": 0.048, "b": 0.023, "c": 0.07, "β": -0.18}, "volume_above_measured_percent": 2.5, "vCPU_hours": 0.32, "longest_run": "Our DFT code, r²SCAN+rVV10 relaxation (8 atoms, 126 k-points, 12 steps): 31 s on 16 vCPUs (Intel Xeon)"}, {"method": "r²SCAN-L", "program": "VASP 6.6.1", "values": {"volume": 19.2, "a": 5.039, "b": 3.413, "c": 9.012, "β": 97.53}, "minus_measured": {"volume": 1.08, "a": 0.091, "b": 0.034, "c": 0.264, "β": -0.09}, "volume_above_measured_percent": 6.0}, {"method": "SCAN", "program": "VASP 6.6.1", "values": {"volume": 19.14, "a": 5.025, "b": 3.409, "c": 9.019, "β": 97.64}, "minus_measured": {"volume": 1.02, "a": 0.077, "b": 0.03, "c": 0.271, "β": 0.02}, "volume_above_measured_percent": 5.6}], "hybrid functionals": [{"method": "B3LYP", "program": "our DFT code", "caution": "Some of these results are doubtful; see the notes after them.", "values": {"volume": 27.26, "a": 5.144, "b": 3.455, "c": 12.277, "β": 91.7}, "minus_measured": {"volume": 9.14, "a": 0.196, "b": 0.076, "c": 3.529, "β": -5.92}, "volume_above_measured_percent": 50.4, "vCPU_hours": 5.1, "longest_run": "Our DFT code, B3LYP relaxation (8 atoms, 70 k-points, 26 steps): 11 min on 16 vCPUs (AMD EPYC)"}, {"method": "HSE06", "program": "our DFT code", "values": {"volume": 20.03, "a": 5.004, "b": 3.397, "c": 9.488, "β": 96.64}, "minus_measured": {"volume": 1.91, "a": 0.056, "b": 0.018, "c": 0.74, "β": -0.98}, "volume_above_measured_percent": 10.5, "vCPU_hours": 2.3, "longest_run": "Our DFT code, HSE06 relaxation (8 atoms, 70 k-points, 9 steps): 3.1 min on 16 vCPUs (AMD EPYC)"}, {"method": "HSE06", "program": "VASP 6.6.1", "values": {"volume": 19.92, "a": 5.004, "b": 3.394, "c": 9.463, "β": 97.36}, "minus_measured": {"volume": 1.8, "a": 0.056, "b": 0.015, "c": 0.715, "β": -0.26}, "volume_above_measured_percent": 9.9}, {"method": "HSE06+D3", "program": "our DFT code", "values": {"volume": 17.34, "a": 4.865, "b": 3.353, "c": 8.576, "β": 97.28}, "minus_measured": {"volume": -0.78, "a": -0.083, "b": -0.026, "c": -0.172, "β": -0.34}, "volume_above_measured_percent": -4.3, "vCPU_hours": 1.4, "longest_run": "Our DFT code, HSE06+D3 relaxation (8 atoms, 70 k-points, 7 steps): 96 s on 16 vCPUs (AMD EPYC)"}, {"method": "HSEsol", "program": "our DFT code", "values": {"volume": 18.3, "a": 4.92, "b": 3.366, "c": 8.913, "β": 97.38}, "minus_measured": {"volume": 0.18, "a": -0.028, "b": -0.013, "c": 0.165, "β": -0.24}, "volume_above_measured_percent": 1.0, "vCPU_hours": 2.8, "longest_run": "Our DFT code, HSEsol relaxation (8 atoms, 70 k-points, 7 steps): 4.0 min on 16 vCPUs (Intel Xeon)"}, {"method": "PBE0", "program": "our DFT code", "values": {"volume": 20.05, "a": 5.005, "b": 3.396, "c": 9.498, "β": 96.47}, "minus_measured": {"volume": 1.93, "a": 0.057, "b": 0.017, "c": 0.75, "β": -1.15}, "volume_above_measured_percent": 10.7, "vCPU_hours": 1.4, "longest_run": "Our DFT code, PBE0 single point (8 atoms, 70 k-points, spin-polarised): 77 s on 16 vCPUs (Intel Xeon)"}, {"method": "r²SCAN0", "program": "our DFT code", "values": {"volume": 19.07, "a": 5.018, "b": 3.397, "c": 9.031, "β": 97.6}, "minus_measured": {"volume": 0.95, "a": 0.07, "b": 0.018, "c": 0.283, "β": -0.02}, "volume_above_measured_percent": 5.3, "vCPU_hours": 1.9, "longest_run": "Our DFT code, r²SCAN0 single point (8 atoms, 70 k-points, spin-polarised): 3.4 min on 16 vCPUs (Intel Xeon)"}, {"method": "r²SCANh", "program": "our DFT code", "values": {"volume": 19.2, "a": 5.028, "b": 3.409, "c": 9.038, "β": 97.49}, "minus_measured": {"volume": 1.08, "a": 0.08, "b": 0.03, "c": 0.29, "β": -0.13}, "volume_above_measured_percent": 5.9, "vCPU_hours": 2.4, "longest_run": "Our DFT code, r²SCANh relaxation (8 atoms, 70 k-points, 6 steps): 2.1 min on 16 vCPUs (AMD EPYC)"}]}, "notes_on_the_results": {"notes_on_several_methods": [{"methods": ["AM05", "BLYP", "revTPSS", "B3LYP"], "note": "Its relaxation moved far from the starting structure, so its bonding may differ from the real crystal's."}, {"methods": ["AM05", "BLYP", "revPBE", "RPBE", "revTPSS", "B3LYP"], "note": "Its layers, chains or molecules are all but unbound in this functional, so its volume probably depends on where the relaxation stopped."}]}}